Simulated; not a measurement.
{"formula": "Re2P", "space_group": "Pnma", "property": "cell", "units": {"volume": "Å³ per atom", "a": "Å", "b": "Å", "c": "Å"}, "notes": ["The measured volume is a single paper's, mostly at room temperature, and other papers' can differ from it by 1 or 2%.", "A calculated cell leaves out zero-point and thermal expansion, unless its method names them.", "The starting structure is a measured one from the Crystallography Open Database, with 12 atoms in the primitive cell.", "A method without structure_from relaxed the crystal itself. Its time sums all of its runs on this crystal, with any search of magnetic orders. A method with structure_from starts from that ground state, whose runs its time leaves out, and so does one with relaxed_again_from, which then relaxes the crystal by its own method. Runs on elements and free atoms, which many crystals share, are mostly left out too. Machines differ, so like runs' times can differ severalfold. K-points are counted before symmetry."], "measured": [{"quantity": "volume", "value": 13.62, "conditions": "at an unlisted temperature", "source": "Wyckoff, Crystal Structures, volume 1, 1963; COD 9009204"}, {"quantity": "a", "value": 5.54, "conditions": "at an unlisted temperature", "source": "Wyckoff, Crystal Structures, volume 1, 1963; COD 9009204"}, {"quantity": "b", "value": 2.939, "conditions": "at an unlisted temperature", "source": "Wyckoff, Crystal Structures, volume 1, 1963; COD 9009204"}, {"quantity": "c", "value": 10.04, "conditions": "at an unlisted temperature", "source": "Wyckoff, Crystal Structures, volume 1, 1963; COD 9009204"}], "calculated": {"the local density approximation": [{"method": "LDA", "program": "our DFT code", "values": {"volume": 13.3, "a": 5.503, "b": 2.912, "c": 9.957}, "minus_measured": {"volume": -0.32, "a": -0.037, "b": -0.027, "c": -0.083}, "volume_above_measured_percent": -2.4, "vCPU_hours": 0.18, "longest_run": "Our DFT code, LDA single point (12 atoms, 546 k-points): 22 s on 4 vCPUs (AMD EPYC)"}], "GGAs": [{"method": "BLYP", "program": "our DFT code", "values": {"volume": 14.57, "a": 5.615, "b": 3.019, "c": 10.315}, "minus_measured": {"volume": 0.95, "a": 0.075, "b": 0.08, "c": 0.275}, "volume_above_measured_percent": 7.0, "vCPU_hours": 0.17, "longest_run": "Our DFT code, BLYP single point (12 atoms, 520 k-points): 17 s on 4 vCPUs (AMD EPYC)"}, {"method": "PBE", "program": "our DFT code", "values": {"volume": 13.86, "a": 5.566, "b": 2.956, "c": 10.108}, "minus_measured": {"volume": 0.24, "a": 0.026, "b": 0.017, "c": 0.068}, "volume_above_measured_percent": 1.7, "vCPU_hours": 0.17, "longest_run": "Our DFT code, PBE relaxation (12 atoms, 240 k-points, 8 steps): 14 s on 16 vCPUs (AMD EPYC)"}, {"method": "PBEsol", "program": "our DFT code", "values": {"volume": 13.48, "a": 5.529, "b": 2.925, "c": 10.005}, "minus_measured": {"volume": -0.14, "a": -0.011, "b": -0.014, "c": -0.035}, "volume_above_measured_percent": -1.0, "vCPU_hours": 0.22, "longest_run": "Our DFT code, PBEsol single point (12 atoms, 546 k-points): 20 s on 4 vCPUs (AMD EPYC)"}, {"method": "revPBE", "program": "our DFT code", "values": {"volume": 13.97, "a": 5.578, "b": 2.964, "c": 10.136}, "minus_measured": {"volume": 0.35, "a": 0.038, "b": 0.025, "c": 0.096}, "volume_above_measured_percent": 2.5, "vCPU_hours": 0.22, "longest_run": "Our DFT code, revPBE single point (12 atoms, 546 k-points): 24 s on 4 vCPUs (AMD EPYC)"}, {"method": "RPBE", "program": "our DFT code", "values": {"volume": 14.01, "a": 5.583, "b": 2.968, "c": 10.148}, "minus_measured": {"volume": 0.39, "a": 0.043, "b": 0.029, "c": 0.108}, "volume_above_measured_percent": 2.8, "vCPU_hours": 0.18, "longest_run": "Our DFT code, RPBE single point (12 atoms, 546 k-points): 17 s on 4 vCPUs (AMD EPYC)"}, {"method": "PBEsol, at 300 K with vibrations, on the crystal relaxed again in that", "program": "Our DFT code; the learned potential PET-OMAD; the learned potential PET-MAD; the learned potential PET-OMat", "relaxed_again_from": "r²SCAN", "calculation": "quasi-harmonic phonons", "notes": ["Learned potentials only chose its wavevectors and screened its stability."], "values": {"volume": 13.56}, "details": {"volume": "and 13.48 without them"}, "minus_measured": {"volume": -0.06}, "vCPU_hours": 2.8, "longest_run": "Our DFT code, PBEsol single point (24 atoms, 96 k-points): 41 s on 16 vCPUs (AMD EPYC)"}], "GGAs with dispersion forces": [{"method": "BEEF-vdW", "program": "VASP 6.6.1", "values": {"volume": 13.84, "a": 5.563, "b": 2.953, "c": 10.106}, "minus_measured": {"volume": 0.22, "a": 0.023, "b": 0.014, "c": 0.066}, "volume_above_measured_percent": 1.6}, {"method": "optB86b-vdW", "program": "VASP 6.6.1", "values": {"volume": 13.74, "a": 5.552, "b": 2.947, "c": 10.072}, "minus_measured": {"volume": 0.12, "a": 0.012, "b": 0.008, "c": 0.032}, "volume_above_measured_percent": 0.8}, {"method": "optB88-vdW", "program": "VASP 6.6.1", "values": {"volume": 13.99, "a": 5.572, "b": 2.969, "c": 10.149}, "minus_measured": {"volume": 0.37, "a": 0.032, "b": 0.03, "c": 0.109}, "volume_above_measured_percent": 2.7}, {"method": "PBE+D3", "program": "our DFT code", "values": {"volume": 13.51, "a": 5.534, "b": 2.926, "c": 10.01}, "minus_measured": {"volume": -0.11, "a": -0.006, "b": -0.013, "c": -0.03}, "volume_above_measured_percent": -0.8, "vCPU_hours": 0.18, "longest_run": "Our DFT code, PBE+D3 single point (12 atoms, 546 k-points): 21 s on 4 vCPUs (AMD EPYC)"}, {"method": "rev-vdW-DF2", "program": "VASP 6.6.1", "values": {"volume": 13.75, "a": 5.553, "b": 2.948, "c": 10.081}, "minus_measured": {"volume": 0.13, "a": 0.013, "b": 0.009, "c": 0.041}, "volume_above_measured_percent": 1.0}, {"method": "revPBE+D3", "program": "our DFT code", "values": {"volume": 13.31, "a": 5.518, "b": 2.908, "c": 9.955}, "minus_measured": {"volume": -0.31, "a": -0.022, "b": -0.031, "c": -0.085}, "volume_above_measured_percent": -2.3, "vCPU_hours": 0.28, "longest_run": "Our DFT code, revPBE+D3 single point (12 atoms, 546 k-points): 24 s on 4 vCPUs (AMD EPYC)"}, {"method": "rVV10", "program": "VASP 6.6.1", "values": {"volume": 14.24, "a": 5.61, "b": 2.983, "c": 10.213}, "minus_measured": {"volume": 0.62, "a": 0.07, "b": 0.044, "c": 0.173}, "volume_above_measured_percent": 4.5}, {"method": "vdW-DF-cx", "program": "VASP 6.6.1", "values": {"volume": 13.59, "a": 5.538, "b": 2.935, "c": 10.031}, "minus_measured": {"volume": -0.03, "a": -0.002, "b": -0.004, "c": -0.009}, "volume_above_measured_percent": -0.3}, {"method": "vdW-DF2", "program": "VASP 6.6.1", "values": {"volume": 14.96, "a": 5.663, "b": 3.045, "c": 10.41}, "minus_measured": {"volume": 1.34, "a": 0.123, "b": 0.106, "c": 0.37}, "volume_above_measured_percent": 9.8}, {"method": "vdW-DF3-opt2", "program": "VASP 6.6.1", "values": {"volume": 13.73, "a": 5.551, "b": 2.947, "c": 10.07}, "minus_measured": {"volume": 0.11, "a": 0.011, "b": 0.008, "c": 0.03}, "volume_above_measured_percent": 0.8}], "meta-GGAs": [{"method": "MS2", "program": "VASP 6.6.1", "values": {"volume": 13.45, "a": 5.515, "b": 2.925, "c": 10.005}, "minus_measured": {"volume": -0.17, "a": -0.025, "b": -0.014, "c": -0.035}, "volume_above_measured_percent": -1.3}, {"method": "revTPSS", "program": "VASP 6.6.1", "values": {"volume": 13.41, "a": 5.528, "b": 2.918, "c": 9.98}, "minus_measured": {"volume": -0.21, "a": -0.012, "b": -0.021, "c": -0.06}, "volume_above_measured_percent": -1.5}, {"method": "r²SCAN", "program": "our DFT code", "values": {"volume": 13.64, "a": 5.528, "b": 2.946, "c": 10.054}, "minus_measured": {"volume": 0.02, "a": -0.012, "b": 0.007, "c": 0.014}, "volume_above_measured_percent": 0.1, "vCPU_hours": 0.22, "longest_run": "Our DFT code, r²SCAN single point (12 atoms, 210 k-points, spin-polarised, light settings): 19 s on 4 vCPUs (AMD EPYC)"}, {"method": "r²SCAN", "program": "VASP 6.6.1", "values": {"volume": 13.63, "a": 5.524, "b": 2.945, "c": 10.052}, "minus_measured": {"volume": 0.01, "a": -0.016, "b": 0.006, "c": 0.012}, "volume_above_measured_percent": 0.0}, {"method": "r²SCAN+D3", "program": "our DFT code", "values": {"volume": 13.49, "a": 5.515, "b": 2.932, "c": 10.01}, "minus_measured": {"volume": -0.13, "a": -0.025, "b": -0.007, "c": -0.03}, "volume_above_measured_percent": -1.0, "vCPU_hours": 0.26, "longest_run": "Our DFT code, r²SCAN+D3 single point (12 atoms, 546 k-points): 26 s on 4 vCPUs (AMD EPYC)"}, {"method": "r²SCAN+D4", "program": "our DFT code", "values": {"volume": 13.55, "a": 5.519, "b": 2.938, "c": 10.026}, "minus_measured": {"volume": -0.07, "a": -0.021, "b": -0.001, "c": -0.014}, "volume_above_measured_percent": -0.5, "vCPU_hours": 0.18, "longest_run": "Our DFT code, r²SCAN+D4 single point (12 atoms, 546 k-points): 28 s on 4 vCPUs (AMD EPYC)"}, {"method": "r²SCAN+rVV10", "program": "our DFT code", "values": {"volume": 13.55, "a": 5.521, "b": 2.938, "c": 10.026}, "minus_measured": {"volume": -0.07, "a": -0.019, "b": -0.001, "c": -0.014}, "volume_above_measured_percent": -0.5, "vCPU_hours": 0.22, "longest_run": "Our DFT code, r²SCAN+rVV10 single point (12 atoms, 210 k-points, light settings): 12 s on 4 vCPUs (AMD EPYC)"}, {"method": "r²SCAN, at 300 K with vibrations", "program": "Our DFT code; the learned potential PET-OMAD; the learned potential PET-MAD; the learned potential PET-OMat", "structure_from": "r²SCAN", "calculation": "quasi-harmonic phonons", "notes": ["Learned potentials only chose its wavevectors and screened its stability."], "values": {"volume": 13.72}, "details": {"volume": "and 13.64 without them"}, "minus_measured": {"volume": 0.1}, "vCPU_hours": 4.4, "longest_run": "Our DFT code, r²SCAN single point (24 atoms, 96 k-points): 56 s on 16 vCPUs (AMD EPYC)"}], "hybrid functionals": [{"method": "B3LYP", "program": "our DFT code", "values": {"volume": 14.05, "a": 5.553, "b": 2.981, "c": 10.185}, "minus_measured": {"volume": 0.43, "a": 0.013, "b": 0.042, "c": 0.145}, "volume_above_measured_percent": 3.1, "vCPU_hours": 5.6, "longest_run": "Our DFT code, B3LYP relaxation (12 atoms, 72 k-points, 7 steps): 12 min on 16 vCPUs (Intel Xeon)"}, {"method": "HSE06", "program": "our DFT code", "values": {"volume": 13.45, "a": 5.501, "b": 2.933, "c": 10.004}, "minus_measured": {"volume": -0.17, "a": -0.039, "b": -0.006, "c": -0.036}, "volume_above_measured_percent": -1.2, "vCPU_hours": 3.2, "longest_run": "Our DFT code, HSE06 relaxation (12 atoms, 72 k-points, 7 steps): 5.0 min on 16 vCPUs (AMD EPYC)"}, {"method": "HSE06+D3", "program": "our DFT code", "values": {"volume": 13.03, "a": 5.461, "b": 2.898, "c": 9.883}, "minus_measured": {"volume": -0.59, "a": -0.079, "b": -0.041, "c": -0.157}, "volume_above_measured_percent": -4.3, "vCPU_hours": 3.8, "longest_run": "Our DFT code, HSE06+D3 relaxation (12 atoms, 72 k-points, 7 steps): 5.3 min on 16 vCPUs (AMD EPYC)"}, {"method": "HSEsol", "program": "our DFT code", "values": {"volume": 13.25, "a": 5.48, "b": 2.916, "c": 9.947}, "minus_measured": {"volume": -0.37, "a": -0.06, "b": -0.023, "c": -0.093}, "volume_above_measured_percent": -2.8, "vCPU_hours": 3.3, "longest_run": "Our DFT code, HSEsol relaxation (12 atoms, 72 k-points, 8 steps): 3.9 min on 16 vCPUs (AMD EPYC)"}, {"method": "PBE0", "program": "our DFT code", "values": {"volume": 13.45, "a": 5.503, "b": 2.928, "c": 10.018}, "minus_measured": {"volume": -0.17, "a": -0.037, "b": -0.011, "c": -0.022}, "volume_above_measured_percent": -1.2, "vCPU_hours": 4.2, "longest_run": "Our DFT code, PBE0 relaxation (12 atoms, 72 k-points, 7 steps): 8.2 min on 16 vCPUs (AMD EPYC)"}, {"method": "r²SCAN0", "program": "our DFT code", "values": {"volume": 13.33, "a": 5.482, "b": 2.921, "c": 9.989}, "minus_measured": {"volume": -0.29, "a": -0.058, "b": -0.018, "c": -0.051}, "volume_above_measured_percent": -2.1, "vCPU_hours": 4.8, "longest_run": "Our DFT code, r²SCAN0 relaxation (12 atoms, 72 k-points, 7 steps): 6.7 min on 16 vCPUs (AMD EPYC)"}, {"method": "r²SCANh", "program": "our DFT code", "values": {"volume": 13.51, "a": 5.505, "b": 2.941, "c": 10.014}, "minus_measured": {"volume": -0.11, "a": -0.035, "b": 0.002, "c": -0.026}, "volume_above_measured_percent": -0.8, "vCPU_hours": 3.3, "longest_run": "Our DFT code, r²SCANh relaxation (12 atoms, 72 k-points, 7 steps): 5.5 min on 16 vCPUs (Intel Xeon)"}]}, "without_a_value": [{"methods": ["SCAN in VASP"], "why": "Our set-up doesn't run it."}, {"methods": ["AM05 in VASP"], "why": "Our set-up doesn't run it."}, {"methods": ["LAK in VASP"], "why": "Our set-up doesn't run it."}, {"methods": ["OFR2 in VASP"], "why": "Our set-up doesn't run it."}, {"methods": ["AFQMC on the volume, on r²SCAN in our DFT code"], "why": "Our set-up doesn't run it: AFQMC isn't set up for Re, for want of an atomic dataset with which its Hartree–Fock and RPA parts are known to be sound."}]}